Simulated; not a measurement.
{"formula": "Ti2AlC", "space_group": "P6_3/mmc", "property": "stiffness", "units": {"bulk modulus": "GPa", "isotropic shear modulus": "GPa", "isotropic Young's modulus": "GPa"}, "notes": ["Crystals usually soften as they warm, so a modulus that is measured at room temperature tends to lie below the true one at 0 K.", "The starting structure is a calculated one from the Materials Project, with 8 atoms in the primitive cell.", "Each ground state has the lowest of a few collinear magnetic orders, which needn't be the real crystal's.", "A method without structure_from relaxed the crystal itself. Its time sums all of its runs on this crystal, with any search of magnetic orders. A method with structure_from starts from that ground state, whose runs its time leaves out, and so does one with relaxed_again_from, which then relaxes the crystal by its own method. Runs on elements and free atoms, which many crystals share, are mostly left out too. Machines differ, so like runs' times can differ severalfold. K-points are counted before symmetry."], "measured": [{"quantity": "bulk modulus", "value": 144, "conditions": "from the speeds of sound, on a polycrystal", "source": "Hettinger et al., Physical Review B, 2005"}, {"quantity": "isotropic shear modulus", "value": 118, "conditions": "from ultrasonic speeds of sound, on a polycrystal", "source": "Hettinger et al., Physical Review B, 2005"}, {"quantity": "isotropic Young's modulus", "value": 277, "conditions": "from ultrasonic speeds of sound, on a polycrystal", "source": "Hettinger et al., Physical Review B, 2005"}, {"quantity": "isotropic Poisson's ratio", "value": 0.19, "conditions": "from ultrasonic speeds of sound, on a polycrystal", "source": "Hettinger et al., Physical Review B, 2005"}], "calculated": {"the local density approximation": [{"method": "LDA", "program": "our DFT code", "structure_from": "LDA", "calculation": "small strains", "values": {"bulk modulus": 153, "isotropic shear modulus": 124, "isotropic Young's modulus": 292, "isotropic Poisson's ratio": 0.182}, "minus_measured": {"bulk modulus": 9, "isotropic shear modulus": 6, "isotropic Young's modulus": 15, "isotropic Poisson's ratio": -0.008}, "vCPU_hours": 0.43, "longest_run": "Our DFT code, LDA relaxation in a fixed cell for the elastic constants (8 atoms, 2,420 k-points, 4 steps): 38 s on 16 vCPUs (Intel Xeon)"}], "GGAs": [{"method": "AM05", "program": "VASP 6.6.1", "structure_from": "AM05", "calculation": "small strains", "values": {"bulk modulus": 147, "isotropic shear modulus": 121, "isotropic Young's modulus": 285, "isotropic Poisson's ratio": 0.176}, "minus_measured": {"bulk modulus": 3, "isotropic shear modulus": 3, "isotropic Young's modulus": 8, "isotropic Poisson's ratio": -0.014}}, {"method": "BLYP", "program": "our DFT code", "structure_from": "BLYP", "calculation": "small strains", "values": {"bulk modulus": 124, "isotropic shear modulus": 101, "isotropic Young's modulus": 239, "isotropic Poisson's ratio": 0.178}, "minus_measured": {"bulk modulus": -20, "isotropic shear modulus": -17, "isotropic Young's modulus": -38, "isotropic Poisson's ratio": -0.012}, "vCPU_hours": 0.42, "longest_run": "Our DFT code, BLYP relaxation in a fixed cell for the elastic constants (8 atoms, 2,420 k-points, 5 steps): 51 s on 16 vCPUs (Intel Xeon)"}, {"method": "PBE", "program": "our DFT code", "structure_from": "PBE", "calculation": "small strains", "values": {"bulk modulus": 137, "isotropic shear modulus": 114, "isotropic Young's modulus": 267, "isotropic Poisson's ratio": 0.176}, "minus_measured": {"bulk modulus": -7, "isotropic shear modulus": -4, "isotropic Young's modulus": -10, "isotropic Poisson's ratio": -0.014}, "vCPU_hours": 0.33, "longest_run": "Our DFT code, PBE relaxation in a fixed cell for the elastic constants (8 atoms, 2,420 k-points, 4 steps): 32 s on 16 vCPUs (AMD EPYC)"}, {"method": "PBEsol", "program": "our DFT code", "structure_from": "PBEsol", "calculation": "small strains", "values": {"bulk modulus": 146, "isotropic shear modulus": 120, "isotropic Young's modulus": 282, "isotropic Poisson's ratio": 0.177}, "minus_measured": {"bulk modulus": 2, "isotropic shear modulus": 2, "isotropic Young's modulus": 5, "isotropic Poisson's ratio": -0.013}, "vCPU_hours": 0.28, "longest_run": "Our DFT code, PBEsol relaxation in a fixed cell for the elastic constants (8 atoms, 2,420 k-points, 4 steps): 28 s on 16 vCPUs (AMD EPYC)"}, {"method": "revPBE", "program": "our DFT code", "structure_from": "revPBE", "calculation": "small strains", "values": {"bulk modulus": 133, "isotropic shear modulus": 111, "isotropic Young's modulus": 260, "isotropic Poisson's ratio": 0.173}, "minus_measured": {"bulk modulus": -11, "isotropic shear modulus": -7, "isotropic Young's modulus": -17, "isotropic Poisson's ratio": -0.017}, "vCPU_hours": 0.33, "longest_run": "Our DFT code, revPBE relaxation in a fixed cell for the elastic constants (8 atoms, 2,420 k-points, 5 steps): 40 s on 16 vCPUs (AMD EPYC)"}, {"method": "RPBE", "program": "our DFT code", "structure_from": "RPBE", "calculation": "small strains", "values": {"bulk modulus": 131, "isotropic shear modulus": 110, "isotropic Young's modulus": 257, "isotropic Poisson's ratio": 0.172}, "minus_measured": {"bulk modulus": -13, "isotropic shear modulus": -8, "isotropic Young's modulus": -20, "isotropic Poisson's ratio": -0.018}, "vCPU_hours": 0.39, "longest_run": "Our DFT code, RPBE relaxation in a fixed cell for the elastic constants (8 atoms, 2,420 k-points, 5 steps): 39 s on 16 vCPUs (AMD EPYC)"}], "GGAs with dispersion forces": [{"method": "BEEF-vdW", "program": "VASP 6.6.1", "structure_from": "BEEF-vdW", "calculation": "small strains", "values": {"bulk modulus": 140, "isotropic shear modulus": 115, "isotropic Young's modulus": 271, "isotropic Poisson's ratio": 0.176}, "minus_measured": {"bulk modulus": -4, "isotropic shear modulus": -3, "isotropic Young's modulus": -6, "isotropic Poisson's ratio": -0.014}}, {"method": "optB86b-vdW", "program": "VASP 6.6.1", "structure_from": "optB86b-vdW", "calculation": "small strains", "values": {"bulk modulus": 142, "isotropic shear modulus": 117, "isotropic Young's modulus": 275, "isotropic Poisson's ratio": 0.178}, "minus_measured": {"bulk modulus": -2, "isotropic shear modulus": -1, "isotropic Young's modulus": -2, "isotropic Poisson's ratio": -0.012}}, {"method": "optB88-vdW", "program": "VASP 6.6.1", "structure_from": "optB88-vdW", "calculation": "small strains", "values": {"bulk modulus": 138, "isotropic shear modulus": 112, "isotropic Young's modulus": 265, "isotropic Poisson's ratio": 0.18}, "minus_measured": {"bulk modulus": -6, "isotropic shear modulus": -6, "isotropic Young's modulus": -12, "isotropic Poisson's ratio": -0.01}}, {"method": "PBE+D3", "program": "our DFT code", "structure_from": "PBE+D3", "calculation": "small strains", "values": {"bulk modulus": 149, "isotropic shear modulus": 124, "isotropic Young's modulus": 291, "isotropic Poisson's ratio": 0.175}, "minus_measured": {"bulk modulus": 5, "isotropic shear modulus": 6, "isotropic Young's modulus": 14, "isotropic Poisson's ratio": -0.015}, "vCPU_hours": 0.28, "longest_run": "Our DFT code, PBE+D3 relaxation in a fixed cell for the elastic constants (8 atoms, 2,420 k-points, 5 steps): 27 s on 16 vCPUs (AMD EPYC)"}, {"method": "rev-vdW-DF2", "program": "VASP 6.6.1", "structure_from": "rev-vdW-DF2", "calculation": "small strains", "values": {"bulk modulus": 141, "isotropic shear modulus": 116, "isotropic Young's modulus": 273, "isotropic Poisson's ratio": 0.178}, "minus_measured": {"bulk modulus": -3, "isotropic shear modulus": -2, "isotropic Young's modulus": -4, "isotropic Poisson's ratio": -0.012}}, {"method": "revPBE+D3", "program": "our DFT code", "structure_from": "revPBE+D3", "calculation": "small strains", "values": {"bulk modulus": 155, "isotropic shear modulus": 130, "isotropic Young's modulus": 305, "isotropic Poisson's ratio": 0.172}, "minus_measured": {"bulk modulus": 11, "isotropic shear modulus": 12, "isotropic Young's modulus": 28, "isotropic Poisson's ratio": -0.018}, "vCPU_hours": 0.32, "longest_run": "Our DFT code, revPBE+D3 relaxation in a fixed cell for the elastic constants (8 atoms, 2,420 k-points, 4 steps): 27 s on 16 vCPUs (AMD EPYC)"}, {"method": "rVV10", "program": "VASP 6.6.1", "structure_from": "rVV10", "calculation": "small strains", "values": {"bulk modulus": 138, "isotropic shear modulus": 113, "isotropic Young's modulus": 267, "isotropic Poisson's ratio": 0.177}, "minus_measured": {"bulk modulus": -6, "isotropic shear modulus": -5, "isotropic Young's modulus": -10, "isotropic Poisson's ratio": -0.013}}, {"method": "vdW-DF-cx", "program": "VASP 6.6.1", "structure_from": "vdW-DF-cx", "calculation": "small strains", "values": {"bulk modulus": 144, "isotropic shear modulus": 119, "isotropic Young's modulus": 279, "isotropic Poisson's ratio": 0.178}, "minus_measured": {"bulk modulus": 0, "isotropic shear modulus": 1, "isotropic Young's modulus": 2, "isotropic Poisson's ratio": -0.012}}, {"method": "vdW-DF2", "program": "VASP 6.6.1", "structure_from": "vdW-DF2", "calculation": "small strains", "values": {"bulk modulus": 123, "isotropic shear modulus": 102, "isotropic Young's modulus": 240, "isotropic Poisson's ratio": 0.176}, "minus_measured": {"bulk modulus": -21, "isotropic shear modulus": -16, "isotropic Young's modulus": -37, "isotropic Poisson's ratio": -0.014}}, {"method": "vdW-DF3-opt2", "program": "VASP 6.6.1", "structure_from": "vdW-DF3-opt2", "calculation": "small strains", "values": {"bulk modulus": 142, "isotropic shear modulus": 117, "isotropic Young's modulus": 275, "isotropic Poisson's ratio": 0.178}, "minus_measured": {"bulk modulus": -2, "isotropic shear modulus": -1, "isotropic Young's modulus": -2, "isotropic Poisson's ratio": -0.012}}], "meta-GGAs": [{"method": "LAK", "program": "VASP 6.6.1", "structure_from": "LAK", "calculation": "small strains", "values": {"bulk modulus": 148, "isotropic shear modulus": 126, "isotropic Young's modulus": 295, "isotropic Poisson's ratio": 0.168}, "minus_measured": {"bulk modulus": 4, "isotropic shear modulus": 8, "isotropic Young's modulus": 18, "isotropic Poisson's ratio": -0.022}}, {"method": "MS2", "program": "VASP 6.6.1", "structure_from": "MS2", "calculation": "small strains", "values": {"bulk modulus": 148, "isotropic shear modulus": 126, "isotropic Young's modulus": 293, "isotropic Poisson's ratio": 0.168}, "minus_measured": {"bulk modulus": 4, "isotropic shear modulus": 8, "isotropic Young's modulus": 16, "isotropic Poisson's ratio": -0.022}}, {"method": "OFR2", "program": "VASP 6.6.1", "structure_from": "OFR2", "calculation": "small strains", "values": {"bulk modulus": 147, "isotropic shear modulus": 122, "isotropic Young's modulus": 286, "isotropic Poisson's ratio": 0.176}, "minus_measured": {"bulk modulus": 3, "isotropic shear modulus": 4, "isotropic Young's modulus": 9, "isotropic Poisson's ratio": -0.014}}, {"method": "revTPSS", "program": "VASP 6.6.1", "structure_from": "revTPSS", "calculation": "small strains", "values": {"bulk modulus": 146, "isotropic shear modulus": 122, "isotropic Young's modulus": 286, "isotropic Poisson's ratio": 0.174}, "minus_measured": {"bulk modulus": 2, "isotropic shear modulus": 4, "isotropic Young's modulus": 9, "isotropic Poisson's ratio": -0.016}}, {"method": "r²SCAN", "program": "our DFT code", "structure_from": "r²SCAN", "calculation": "small strains", "values": {"bulk modulus": 147, "isotropic shear modulus": 123, "isotropic Young's modulus": 289, "isotropic Poisson's ratio": 0.172}, "minus_measured": {"bulk modulus": 3, "isotropic shear modulus": 5, "isotropic Young's modulus": 12, "isotropic Poisson's ratio": -0.018}, "vCPU_hours": 0.84, "longest_run": "Our DFT code, r²SCAN relaxation in a fixed cell for the elastic constants (8 atoms, 2,420 k-points, 5 steps): 90 s on 16 vCPUs (AMD EPYC)"}, {"method": "r²SCAN", "program": "VASP 6.6.1", "structure_from": "r²SCAN", "calculation": "small strains", "values": {"bulk modulus": 148, "isotropic shear modulus": 124, "isotropic Young's modulus": 290, "isotropic Poisson's ratio": 0.174}, "minus_measured": {"bulk modulus": 4, "isotropic shear modulus": 6, "isotropic Young's modulus": 13, "isotropic Poisson's ratio": -0.016}}, {"method": "r²SCAN+D3", "program": "our DFT code", "structure_from": "r²SCAN+D3", "calculation": "small strains", "values": {"bulk modulus": 152, "isotropic shear modulus": 128, "isotropic Young's modulus": 300, "isotropic Poisson's ratio": 0.172}, "minus_measured": {"bulk modulus": 8, "isotropic shear modulus": 10, "isotropic Young's modulus": 23, "isotropic Poisson's ratio": -0.018}, "vCPU_hours": 0.5, "longest_run": "Our DFT code, r²SCAN+D3 relaxation in a fixed cell for the elastic constants (8 atoms, 2,420 k-points, 4 steps): 47 s on 16 vCPUs (AMD EPYC)"}, {"method": "r²SCAN+D4", "program": "our DFT code", "structure_from": "r²SCAN+D4", "calculation": "small strains", "values": {"bulk modulus": 149, "isotropic shear modulus": 125, "isotropic Young's modulus": 294, "isotropic Poisson's ratio": 0.172}, "minus_measured": {"bulk modulus": 5, "isotropic shear modulus": 7, "isotropic Young's modulus": 17, "isotropic Poisson's ratio": -0.018}, "vCPU_hours": 0.7, "longest_run": "Our DFT code, r²SCAN+D4 relaxation in a fixed cell for the elastic constants (8 atoms, 2,420 k-points, 4 steps): 65 s on 16 vCPUs (AMD EPYC)"}, {"method": "r²SCAN+rVV10", "program": "our DFT code", "structure_from": "r²SCAN+rVV10", "calculation": "small strains", "values": {"bulk modulus": 149, "isotropic shear modulus": 125, "isotropic Young's modulus": 294, "isotropic Poisson's ratio": 0.172}, "minus_measured": {"bulk modulus": 5, "isotropic shear modulus": 7, "isotropic Young's modulus": 17, "isotropic Poisson's ratio": -0.018}, "vCPU_hours": 0.51, "longest_run": "Our DFT code, r²SCAN+rVV10 relaxation in a fixed cell for the elastic constants (8 atoms, 2,420 k-points, 5 steps): 48 s on 16 vCPUs (AMD EPYC)"}, {"method": "SCAN", "program": "VASP 6.6.1", "structure_from": "SCAN", "calculation": "small strains", "values": {"bulk modulus": 147, "isotropic shear modulus": 124, "isotropic Young's modulus": 290, "isotropic Poisson's ratio": 0.171}, "minus_measured": {"bulk modulus": 3, "isotropic shear modulus": 6, "isotropic Young's modulus": 13, "isotropic Poisson's ratio": -0.019}}], "hybrid functionals": [{"method": "B3LYP", "program": "our DFT code", "structure_from": "B3LYP", "calculation": "small strains in a hybrid", "magnetic_order_of_its_ground_state": "ferromagnetic, too faint to trust", "notes": ["With unscreened exchange a metal's shear constants may be further off."], "values": {"bulk modulus": 140, "isotropic shear modulus": 114, "isotropic Young's modulus": 269, "isotropic Poisson's ratio": 0.178}, "minus_measured": {"bulk modulus": -4, "isotropic shear modulus": -4, "isotropic Young's modulus": -8, "isotropic Poisson's ratio": -0.012}, "vCPU_hours": 12, "longest_run": "Our DFT code, B3LYP relaxation in a fixed cell for the elastic constants (8 atoms, 128 k-points, spin-polarised, 5 steps): 6.4 min on 16 vCPUs (Intel Xeon)", "notes_on_the_results": {"notes": ["Our DFT code strained the relaxed crystal in B3LYP. Its largest moment is 0.06 μB. Its stresses are corrected for a coarse k-mesh by runs of r²SCAN.", "With 162 k-points on the coarse mesh in place of 128, the bulk and shear moduli are 139 and 119 GPa, and single strains' stiffnesses move by up to 9%."]}}, {"method": "HSE06", "program": "our DFT code", "structure_from": "HSE06", "calculation": "small strains in HSE06", "notes": ["Our DFT code strained the relaxed crystal in HSE06. Its stresses are corrected for a coarse k-mesh by runs of r²SCAN."], "values": {"bulk modulus": 152, "isotropic shear modulus": 130, "isotropic Young's modulus": 304, "isotropic Poisson's ratio": 0.167}, "minus_measured": {"bulk modulus": 8, "isotropic shear modulus": 12, "isotropic Young's modulus": 27, "isotropic Poisson's ratio": -0.023}, "vCPU_hours": 2.4, "longest_run": "Our DFT code, HSE06 relaxation in a fixed cell for the elastic constants (8 atoms, 128 k-points, 4 steps): 76 s on 16 vCPUs (AMD EPYC)", "notes_on_the_results": {"notes": ["With 162 k-points on the coarse mesh in place of 128, the bulk and shear moduli are 152 and 131 GPa, and single strains' stiffnesses move by up to 2%."]}}, {"method": "HSE06+D3", "program": "our DFT code", "structure_from": "HSE06+D3", "calculation": "small strains in HSE06", "notes": ["Our DFT code strained the relaxed crystal in HSE06+D3. Its stresses are corrected for a coarse k-mesh by runs of r²SCAN+rVV10."], "values": {"bulk modulus": 168, "isotropic shear modulus": 145, "isotropic Young's modulus": 338, "isotropic Poisson's ratio": 0.165}, "minus_measured": {"bulk modulus": 24, "isotropic shear modulus": 27, "isotropic Young's modulus": 61, "isotropic Poisson's ratio": -0.025}, "vCPU_hours": 2.8, "longest_run": "Our DFT code, HSE06+D3 relaxation in a fixed cell for the elastic constants (8 atoms, 128 k-points, 4 steps): 1.9 min on 16 vCPUs (Intel Xeon)", "notes_on_the_results": {"notes": ["With 162 k-points on the coarse mesh in place of 128, the bulk and shear moduli are 168 and 146 GPa, and single strains' stiffnesses move by up to 2%."]}}, {"method": "HSEsol", "program": "our DFT code", "structure_from": "HSEsol", "calculation": "small strains in a hybrid", "notes": ["Our DFT code strained the relaxed crystal in HSEsol. Its stresses are corrected for a coarse k-mesh by runs of r²SCAN."], "values": {"bulk modulus": 158, "isotropic shear modulus": 135, "isotropic Young's modulus": 315, "isotropic Poisson's ratio": 0.168}, "minus_measured": {"bulk modulus": 14, "isotropic shear modulus": 17, "isotropic Young's modulus": 38, "isotropic Poisson's ratio": -0.022}, "vCPU_hours": 3.0, "longest_run": "Our DFT code, r²SCAN relaxation in a fixed cell for the elastic constants (8 atoms, 2,420 k-points, 4 steps): 2.3 min on 16 vCPUs (Intel Xeon)", "notes_on_the_results": {"notes": ["With 162 k-points on the coarse mesh in place of 128, the bulk and shear moduli are 158 and 136 GPa, and single strains' stiffnesses move by up to 2%."]}}, {"method": "PBE0", "program": "our DFT code", "structure_from": "PBE0", "calculation": "small strains in a hybrid", "magnetic_order_of_its_ground_state": "ferromagnetic, too faint to trust", "notes": ["Our DFT code strained the relaxed crystal in PBE0. Its largest moment is 0.06 μB. Its stresses are corrected for a coarse k-mesh by runs of r²SCAN.", "With unscreened exchange a metal's shear constants may be further off."], "values": {"bulk modulus": 153, "isotropic shear modulus": 124, "isotropic Young's modulus": 293, "isotropic Poisson's ratio": 0.181}, "minus_measured": {"bulk modulus": 9, "isotropic shear modulus": 6, "isotropic Young's modulus": 16, "isotropic Poisson's ratio": -0.009}, "vCPU_hours": 13, "longest_run": "Our DFT code, PBE0 relaxation in a fixed cell for the elastic constants (8 atoms, 128 k-points, spin-polarised, 4 steps): 8.2 min on 16 vCPUs (Intel Xeon)", "notes_on_the_results": {"notes": ["With 162 k-points on the coarse mesh in place of 128, the bulk and shear moduli are 153 and 133 GPa, and single strains' stiffnesses move by up to 17%."]}}, {"method": "r²SCANh", "program": "our DFT code", "structure_from": "r²SCANh", "calculation": "small strains in a hybrid", "magnetic_order_of_its_ground_state": "ferromagnetic, too faint to trust", "notes": ["With unscreened exchange a metal's shear constants may be further off."], "values": {"bulk modulus": 152, "isotropic shear modulus": 128, "isotropic Young's modulus": 299, "isotropic Poisson's ratio": 0.171}, "minus_measured": {"bulk modulus": 8, "isotropic shear modulus": 10, "isotropic Young's modulus": 22, "isotropic Poisson's ratio": -0.019}, "vCPU_hours": 16, "longest_run": "Our DFT code, r²SCANh relaxation in a fixed cell for the elastic constants (8 atoms, 128 k-points, spin-polarised, 4 steps): 7.9 min on 16 vCPUs (Intel Xeon)", "notes_on_the_results": {"notes": ["Our DFT code strained the relaxed crystal in r²SCANh. Its largest moment is 0.06 μB. Its stresses are corrected for a coarse k-mesh by runs of r²SCAN.", "With 162 k-points on the coarse mesh in place of 128, the bulk and shear moduli are 151 and 130 GPa, and single strains' stiffnesses move by up to 4%."]}}]}, "without_a_value": [{"methods": ["small strains in a hybrid, on r²SCAN0 in our DFT code"], "why": "It ran, and gave no value of this that we count. Its report says: There are no reliable elastic constants in r²SCAN0. A strained cell lies 1.0 meV per atom higher than it would if its stress were linear in the strain, so the stresses give no reliable elastic constants. That can happen where a strain lets an open shell's orbitals or spins settle into another state, or where the crystal is near an instability."}]}